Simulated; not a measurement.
{"formula": "Ni2HfSn", "space_group": "Fm-3m", "property": "cell", "units": {"volume": "Å³ per atom", "a": "Å"}, "notes": ["The measured volume is a single paper's, mostly at room temperature, and other papers' can differ from it by 1 or 2%.", "A calculated cell leaves out zero-point and thermal expansion, unless its method names them.", "The starting structure is a measured one from the Crystallography Open Database, with 4 atoms in the primitive cell.", "A method without structure_from relaxed the crystal itself. Its time sums all of its runs on this crystal, with any search of magnetic orders. A method with structure_from starts from that ground state, whose runs its time leaves out, and so does one with relaxed_again_from, which then relaxes the crystal by its own method. Runs on elements and free atoms, which many crystals share, are mostly left out too. Machines differ, so like runs' times can differ severalfold. K-points are counted before symmetry."], "measured": [{"quantity": "volume", "value": 15.19, "conditions": "at an unlisted temperature", "source": "Journal of Magnetism and Magnetic Materials 30, 374, 1983; COD 1523151"}, {"quantity": "a", "value": 6.24, "conditions": "at an unlisted temperature", "source": "Journal of Magnetism and Magnetic Materials 30, 374, 1983; COD 1523151"}], "calculated": {"the local density approximation": [{"method": "LDA", "program": "our DFT code", "values": {"volume": 14.44, "a": 6.137}, "minus_measured": {"volume": -0.75, "a": -0.103}, "volume_above_measured_percent": -4.9, "vCPU_hours": 0.041, "longest_run": "Our DFT code, LDA relaxation (4 atoms, 15×15×15 k-mesh, 4 steps): 11 s on 4 vCPUs (Intel Xeon)"}], "GGAs": [{"method": "AM05", "program": "VASP 6.6.1", "values": {"volume": 14.83, "a": 6.19}, "minus_measured": {"volume": -0.36, "a": -0.05}, "volume_above_measured_percent": -2.4}, {"method": "BLYP", "program": "our DFT code", "values": {"volume": 16.24, "a": 6.382}, "minus_measured": {"volume": 1.05, "a": 0.142}, "volume_above_measured_percent": 7.0, "vCPU_hours": 0.047, "longest_run": "Our DFT code, BLYP relaxation (4 atoms, 15×15×15 k-mesh, 4 steps): 11 s on 4 vCPUs (Intel Xeon)"}, {"method": "PBE", "program": "our DFT code", "values": {"volume": 15.53, "a": 6.287}, "minus_measured": {"volume": 0.34, "a": 0.047}, "volume_above_measured_percent": 2.3, "vCPU_hours": 0.049, "longest_run": "Our DFT code, PBE relaxation (4 atoms, 15×15×15 k-mesh, 4 steps): 14 s on 4 vCPUs (Intel Xeon)"}, {"method": "PBEsol", "program": "our DFT code", "values": {"volume": 14.89, "a": 6.199}, "minus_measured": {"volume": -0.3, "a": -0.041}, "volume_above_measured_percent": -2.0, "vCPU_hours": 0.044, "longest_run": "Our DFT code, PBEsol relaxation (4 atoms, 15×15×15 k-mesh, 4 steps): 11 s on 4 vCPUs (Intel Xeon)"}, {"method": "revPBE", "program": "our DFT code", "values": {"volume": 15.81, "a": 6.324}, "minus_measured": {"volume": 0.62, "a": 0.084}, "volume_above_measured_percent": 4.1, "vCPU_hours": 0.044, "longest_run": "Our DFT code, revPBE relaxation (4 atoms, 15×15×15 k-mesh, 4 steps): 12 s on 4 vCPUs (Intel Xeon)"}, {"method": "RPBE", "program": "our DFT code", "values": {"volume": 15.92, "a": 6.339}, "minus_measured": {"volume": 0.73, "a": 0.099}, "volume_above_measured_percent": 4.8, "vCPU_hours": 0.048, "longest_run": "Our DFT code, RPBE relaxation (4 atoms, 15×15×15 k-mesh, 4 steps): 11 s on 4 vCPUs (Intel Xeon)"}], "GGAs with dispersion forces": [{"method": "BEEF-vdW", "program": "VASP 6.6.1", "values": {"volume": 15.66, "a": 6.304}, "minus_measured": {"volume": 0.47, "a": 0.064}, "volume_above_measured_percent": 3.1}, {"method": "optB86b-vdW", "program": "VASP 6.6.1", "values": {"volume": 15.14, "a": 6.233}, "minus_measured": {"volume": -0.05, "a": -0.007}, "volume_above_measured_percent": -0.3}, {"method": "optB88-vdW", "program": "VASP 6.6.1", "values": {"volume": 15.41, "a": 6.271}, "minus_measured": {"volume": 0.22, "a": 0.031}, "volume_above_measured_percent": 1.5}, {"method": "PBE+D3", "program": "our DFT code", "values": {"volume": 15.03, "a": 6.219}, "minus_measured": {"volume": -0.16, "a": -0.021}, "volume_above_measured_percent": -1.0, "vCPU_hours": 0.047, "longest_run": "Our DFT code, PBE+D3 relaxation (4 atoms, 15×15×15 k-mesh, 4 steps): 11 s on 4 vCPUs (Intel Xeon)"}, {"method": "rev-vdW-DF2", "program": "VASP 6.6.1", "values": {"volume": 15.19, "a": 6.241}, "minus_measured": {"volume": 0.0, "a": 0.001}, "volume_above_measured_percent": 0.1}, {"method": "revPBE+D3", "program": "our DFT code", "values": {"volume": 14.86, "a": 6.194}, "minus_measured": {"volume": -0.33, "a": -0.046}, "volume_above_measured_percent": -2.2, "vCPU_hours": 0.044, "longest_run": "Our DFT code, revPBE+D3 relaxation (4 atoms, 15×15×15 k-mesh, 3 steps): 10 s on 4 vCPUs (Intel Xeon)"}, {"method": "rVV10", "program": "VASP 6.6.1", "values": {"volume": 15.74, "a": 6.315}, "minus_measured": {"volume": 0.55, "a": 0.075}, "volume_above_measured_percent": 3.7}, {"method": "vdW-DF-cx", "program": "VASP 6.6.1", "values": {"volume": 14.95, "a": 6.207}, "minus_measured": {"volume": -0.24, "a": -0.033}, "volume_above_measured_percent": -1.6}, {"method": "vdW-DF2", "program": "VASP 6.6.1", "values": {"volume": 16.65, "a": 6.434}, "minus_measured": {"volume": 1.46, "a": 0.194}, "volume_above_measured_percent": 9.6}, {"method": "vdW-DF3-opt2", "program": "VASP 6.6.1", "values": {"volume": 15.14, "a": 6.234}, "minus_measured": {"volume": -0.05, "a": -0.006}, "volume_above_measured_percent": -0.3}], "meta-GGAs": [{"method": "LAK", "program": "VASP 6.6.1", "values": {"volume": 15.73, "a": 6.314}, "minus_measured": {"volume": 0.54, "a": 0.074}, "volume_above_measured_percent": 3.6}, {"method": "MS2", "program": "VASP 6.6.1", "values": {"volume": 14.72, "a": 6.176}, "minus_measured": {"volume": -0.47, "a": -0.064}, "volume_above_measured_percent": -3.0}, {"method": "OFR2", "program": "VASP 6.6.1", "values": {"volume": 14.92, "a": 6.203}, "minus_measured": {"volume": -0.27, "a": -0.037}, "volume_above_measured_percent": -1.8}, {"method": "r²SCAN", "program": "our DFT code", "values": {"volume": 15.09, "a": 6.227}, "minus_measured": {"volume": -0.1, "a": -0.013}, "volume_above_measured_percent": -0.6, "vCPU_hours": 0.057, "longest_run": "Our DFT code, r²SCAN relaxation (4 atoms, 15×15×15 k-mesh, 4 steps): 13 s on 4 vCPUs (Intel Xeon)"}, {"method": "r²SCAN", "program": "VASP 6.6.1", "values": {"volume": 15.05, "a": 6.221}, "minus_measured": {"volume": -0.14, "a": -0.019}, "volume_above_measured_percent": -0.9}, {"method": "r²SCAN+D3", "program": "our DFT code", "values": {"volume": 14.87, "a": 6.197}, "minus_measured": {"volume": -0.32, "a": -0.043}, "volume_above_measured_percent": -2.1, "vCPU_hours": 0.058, "longest_run": "Our DFT code, r²SCAN+D3 relaxation (4 atoms, 15×15×15 k-mesh, 2 steps): 12 s on 4 vCPUs (Intel Xeon)"}, {"method": "r²SCAN+D4", "program": "our DFT code", "values": {"volume": 14.99, "a": 6.213}, "minus_measured": {"volume": -0.2, "a": -0.027}, "volume_above_measured_percent": -1.3, "vCPU_hours": 0.061, "longest_run": "Our DFT code, r²SCAN+D4 relaxation (4 atoms, 15×15×15 k-mesh, 4 steps): 16 s on 4 vCPUs (Intel Xeon)"}, {"method": "r²SCAN+rVV10", "program": "our DFT code", "values": {"volume": 14.93, "a": 6.205}, "minus_measured": {"volume": -0.26, "a": -0.035}, "volume_above_measured_percent": -1.7, "vCPU_hours": 0.067, "longest_run": "Our DFT code, r²SCAN+rVV10 relaxation (4 atoms, 9×9×9 k-mesh, 5 steps): 8 s on 4 vCPUs (Intel Xeon)"}], "hybrid functionals": [{"method": "B3LYP", "program": "our DFT code", "values": {"volume": 15.68, "a": 6.307}, "minus_measured": {"volume": 0.49, "a": 0.067}, "volume_above_measured_percent": 3.3, "vCPU_hours": 1.1, "longest_run": "Our DFT code, B3LYP relaxation (4 atoms, 7×7×7 k-mesh, 5 steps): 85 s on 16 vCPUs (AMD EPYC)"}, {"method": "HSE06", "program": "our DFT code", "values": {"volume": 15.11, "a": 6.23}, "minus_measured": {"volume": -0.08, "a": -0.01}, "volume_above_measured_percent": -0.5, "vCPU_hours": 1.4, "longest_run": "Our DFT code, HSE06 single point (4 atoms, 7×7×7 k-mesh, spin-polarised): 2.2 min on 16 vCPUs (Intel Xeon)"}, {"method": "HSE06+D3", "program": "our DFT code", "values": {"volume": 14.47, "a": 6.14}, "minus_measured": {"volume": -0.72, "a": -0.1}, "volume_above_measured_percent": -4.7, "vCPU_hours": 1.2, "longest_run": "Our DFT code, HSE06+D3 relaxation (4 atoms, 7×7×7 k-mesh, 5 steps): 1.9 min on 16 vCPUs (AMD EPYC)"}, {"method": "HSEsol", "program": "our DFT code", "values": {"volume": 14.69, "a": 6.172}, "minus_measured": {"volume": -0.5, "a": -0.068}, "volume_above_measured_percent": -3.2, "vCPU_hours": 1.5, "longest_run": "Our DFT code, HSEsol relaxation (4 atoms, 7×7×7 k-mesh, 5 steps): 2.5 min on 16 vCPUs (AMD EPYC)"}, {"method": "PBE0", "program": "our DFT code", "values": {"volume": 15.11, "a": 6.229}, "minus_measured": {"volume": -0.08, "a": -0.011}, "volume_above_measured_percent": -0.5, "vCPU_hours": 1.4, "longest_run": "Our DFT code, PBE0 relaxation (4 atoms, 7×7×7 k-mesh, 3 steps): 92 s on 16 vCPUs (AMD EPYC)"}, {"method": "r²SCAN0", "program": "our DFT code", "values": {"volume": 14.87, "a": 6.197}, "minus_measured": {"volume": -0.32, "a": -0.043}, "volume_above_measured_percent": -2.1, "vCPU_hours": 2.5, "longest_run": "Our DFT code, r²SCAN0 relaxation (4 atoms, 7×7×7 k-mesh, 4 steps): 5.9 min on 16 vCPUs (Intel Xeon)"}, {"method": "r²SCANh", "program": "our DFT code", "values": {"volume": 14.99, "a": 6.214}, "minus_measured": {"volume": -0.2, "a": -0.026}, "volume_above_measured_percent": -1.3, "vCPU_hours": 2.0, "longest_run": "Our DFT code, r²SCANh single point (4 atoms, 7×7×7 k-mesh, spin-polarised): 2.4 min on 16 vCPUs (Intel Xeon)"}]}, "without_a_value": [{"methods": ["PBE+U in our DFT code"], "why": "Our set-up doesn't run it: PBE+U's Hubbard U and elements' energies were fitted to oxides, and don't hold in an alloy."}, {"methods": ["SCAN in VASP"], "why": "Our set-up doesn't run it."}, {"methods": ["revTPSS in VASP"], "why": "Our set-up doesn't run it."}]}